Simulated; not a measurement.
{"formula": "FeSe", "space_group": "P4/nmm", "property": "cell", "units": {"volume": "Å³ per atom", "a": "Å", "c": "Å"}, "notes": ["The measured volume is a single paper's, mostly at room temperature, and other papers' can differ from it by 1 or 2%.", "A calculated cell leaves out zero-point and thermal expansion, unless its method names them.", "The starting structure is a measured one from the Crystallography Open Database, with 4 atoms in the primitive cell.", "The ground states with a U are in PBE+U (U = 3.5 eV on Fe).", "Each ground state has the lowest of a few collinear magnetic orders, which needn't be the real crystal's.", "A method without structure_from relaxed the crystal itself. Its time sums all of its runs on this crystal, with any search of magnetic orders. A method with structure_from starts from that ground state, whose runs its time leaves out, and so does one with relaxed_again_from, which then relaxes the crystal by its own method. Runs on elements and free atoms, which many crystals share, are mostly left out too. Machines differ, so like runs' times can differ severalfold. K-points are counted before symmetry."], "notes_on_several_methods": [{"methods": ["BLYP", "revPBE", "RPBE", "vdW-DF2", "OFR2", "revTPSS"], "note": "The ground state's runs didn't search the filling of the open d or f shell, so a state of lower energy, perhaps with a gap, may have been missed."}], "caution": "Some of these results are doubtful; see the notes after them.", "measured": [{"quantity": "volume", "value": 19.66, "conditions": "at 295 K", "source": "Greenfield et al., Chemistry of Materials, 2014; COD 4002152"}, {"quantity": "a", "value": 3.774, "conditions": "at 295 K", "source": "Greenfield et al., Chemistry of Materials, 2014; COD 4002152"}, {"quantity": "c", "value": 5.522, "conditions": "at 295 K", "source": "Greenfield et al., Chemistry of Materials, 2014; COD 4002152"}], "calculated": {"GGAs": [{"method": "BLYP", "program": "our DFT code", "caution": "Some of these results are doubtful; see the notes after them.", "values": {"volume": 45.61}, "minus_measured": {"volume": 25.95}, "volume_above_measured_percent": 132.0, "magnetic_order": "antiferromagnetic", "vCPU_hours": 3.0, "longest_run": "Our DFT code, BLYP relaxation, unconverged (4 atoms, 490 k-points, spin-polarised, 30 steps): 1.9 min on 4 vCPUs (AMD EPYC)", "notes_on_the_results": {"notes": ["Its relaxation moved far from the starting structure, so its bonding may differ from the real crystal's."]}}, {"method": "revPBE", "program": "our DFT code", "caution": "Some of these results are doubtful; see the notes after them.", "values": {"volume": 30.4}, "minus_measured": {"volume": 10.74}, "volume_above_measured_percent": 54.6, "magnetic_order": "antiferromagnetic", "vCPU_hours": 3.4, "longest_run": "Our DFT code, revPBE relaxation (16 atoms, 108 k-points, spin-polarised, 18 steps): 92 s on 16 vCPUs (AMD EPYC)", "notes_on_the_results": {"notes": ["Its relaxed structure has space group Fmmm, to within 0.1 Å."]}}, {"method": "RPBE", "program": "our DFT code", "caution": "Some of these results are doubtful; see the notes after them.", "values": {"volume": 28.0}, "minus_measured": {"volume": 8.34}, "volume_above_measured_percent": 42.4, "magnetic_order": "antiferromagnetic", "vCPU_hours": 2.0, "longest_run": "Our DFT code, RPBE relaxation (16 atoms, 108 k-points, spin-polarised, 19 steps): 99 s on 16 vCPUs (AMD EPYC)", "notes_on_the_results": {"notes": ["Its relaxed structure has space group C2/m."]}}], "GGAs with dispersion forces": [{"method": "BEEF-vdW", "program": "VASP 6.6.1", "values": {"volume": 22.61}, "minus_measured": {"volume": 2.95}, "volume_above_measured_percent": 15.0, "magnetic_order": "antiferromagnetic", "notes_on_the_results": {"notes": ["Its relaxed structure has space group P-1."]}}, {"method": "vdW-DF2", "program": "VASP 6.6.1", "values": {"volume": 22.38, "a": 3.888, "c": 5.923}, "minus_measured": {"volume": 2.72, "a": 0.114, "c": 0.401}, "volume_above_measured_percent": 13.8, "magnetic_order": "antiferromagnetic"}], "meta-GGAs": [{"method": "LAK", "program": "VASP 6.6.1", "values": {"volume": 23.53}, "minus_measured": {"volume": 3.87}, "volume_above_measured_percent": 19.7, "magnetic_order": "antiferromagnetic, undecided"}, {"method": "MS2", "program": "VASP 6.6.1", "values": {"volume": 21.54, "a": 3.832, "c": 5.868}, "minus_measured": {"volume": 1.88, "a": 0.058, "c": 0.346}, "volume_above_measured_percent": 9.5, "magnetic_order": "antiferromagnetic"}, {"method": "OFR2", "program": "VASP 6.6.1", "values": {"volume": 20.95, "a": 3.783, "c": 5.857}, "minus_measured": {"volume": 1.29, "a": 0.009, "c": 0.335}, "volume_above_measured_percent": 6.6, "magnetic_order": "antiferromagnetic"}, {"method": "revTPSS", "program": "VASP 6.6.1", "values": {"volume": 19.31, "a": 3.63, "c": 5.861}, "minus_measured": {"volume": -0.35, "a": -0.144, "c": 0.339}, "volume_above_measured_percent": -1.8, "magnetic_order": "antiferromagnetic"}, {"method": "r²SCAN", "program": "our DFT code", "values": {"volume": 22.31, "a": 3.936, "c": 5.76}, "minus_measured": {"volume": 2.65, "a": 0.162, "c": 0.238}, "volume_above_measured_percent": 13.5, "magnetic_order": "antiferromagnetic", "vCPU_hours": 3.6, "longest_run": "Our DFT code, r²SCAN relaxation (8 atoms, 600 k-points, spin-polarised, 6 steps): 72 s on 16 vCPUs (Intel Xeon)"}, {"method": "r²SCAN", "program": "VASP 6.6.1", "values": {"volume": 22.29, "a": 3.931, "c": 5.771}, "minus_measured": {"volume": 2.63, "a": 0.157, "c": 0.249}, "volume_above_measured_percent": 13.4, "magnetic_order": "antiferromagnetic"}, {"method": "r²SCAN+D3", "program": "our DFT code", "values": {"volume": 21.09, "a": 3.912, "c": 5.51}, "minus_measured": {"volume": 1.43, "a": 0.138, "c": -0.012}, "volume_above_measured_percent": 7.2, "magnetic_order": "antiferromagnetic", "vCPU_hours": 3.3, "longest_run": "Our DFT code, r²SCAN+D3 relaxation (4 atoms, 490 k-points, spin-polarised, 12 steps): 57 s on 4 vCPUs (Intel Xeon)"}, {"method": "r²SCAN+D4", "program": "our DFT code", "values": {"volume": 21.35, "a": 3.919, "c": 5.559}, "minus_measured": {"volume": 1.69, "a": 0.145, "c": 0.037}, "volume_above_measured_percent": 8.6, "magnetic_order": "antiferromagnetic, undecided", "vCPU_hours": 4.0, "longest_run": "Our DFT code, r²SCAN+D4 relaxation (16 atoms, 135 k-points, spin-polarised, 10 steps): 91 s on 16 vCPUs (Intel Xeon)"}, {"method": "r²SCAN+rVV10", "program": "our DFT code", "values": {"volume": 21.01, "a": 3.91, "c": 5.496}, "minus_measured": {"volume": 1.35, "a": 0.136, "c": -0.026}, "volume_above_measured_percent": 6.8, "magnetic_order": "antiferromagnetic", "vCPU_hours": 3.6, "longest_run": "Our DFT code, r²SCAN+rVV10 relaxation (16 atoms, 128 k-points, spin-polarised, 9 steps): 70 s on 16 vCPUs (Intel Xeon)"}], "functionals with a Hubbard U": [{"method": "PBE+U", "program": "our DFT code", "caution": "Some of these results are doubtful; see the notes after them.", "values": {"volume": 27.58, "a": 4.257, "c": 6.086}, "minus_measured": {"volume": 7.92, "a": 0.483, "c": 0.564}, "volume_above_measured_percent": 40.2, "magnetic_order": "antiferromagnetic", "vCPU_hours": 0.55, "longest_run": "Our DFT code, PBE+U search for the lowest filling of the orbitals (4 atoms, 32 k-points, spin-polarised, light settings): 41 s on 4 vCPUs (AMD EPYC)"}], "hybrid functionals": [{"method": "B3LYP", "program": "our DFT code", "caution": "Some of these results are doubtful; see the notes after them.", "values": {"volume": 42.6}, "minus_measured": {"volume": 22.94}, "volume_above_measured_percent": 116.6, "magnetic_order": "antiferromagnetic", "vCPU_hours": 9.6, "longest_run": "Our DFT code, B3LYP relaxation (4 atoms, 128 k-points, spin-polarised, 25 steps): 9.9 min on 16 vCPUs (Intel Xeon)"}, {"method": "HSE06+D3", "program": "our DFT code", "caution": "Some of these results are doubtful; see the notes after them.", "values": {"volume": 20.48, "a": 4.124, "c": 4.819}, "minus_measured": {"volume": 0.82, "a": 0.35, "c": -0.703}, "volume_above_measured_percent": 4.2, "magnetic_order": "antiferromagnetic", "vCPU_hours": 15, "longest_run": "Our DFT code, HSE06+D3 relaxation (8 atoms, 4×4×4 k-mesh, spin-polarised, 11 steps): 25 min on 16 vCPUs (Intel Xeon)", "notes_on_the_results": {"notes": ["Its relaxation moved far from the starting structure, so its bonding may differ from the real crystal's.", "D3's coefficients change steeply with this crystal's size, which may have given it a false cell, energy, modulus or magnetic order."]}}, {"method": "HSEsol", "program": "our DFT code", "values": {"volume": 21.95}, "minus_measured": {"volume": 2.29}, "volume_above_measured_percent": 11.6, "magnetic_order": "antiferromagnetic", "vCPU_hours": 8.5, "longest_run": "Our DFT code, HSEsol relaxation (4 atoms, 128 k-points, spin-polarised, 8 steps): 4.9 min on 16 vCPUs (Intel Xeon)"}, {"method": "PBE0", "program": "our DFT code", "caution": "Some of these results are doubtful; see the notes after them.", "values": {"volume": 24.92}, "minus_measured": {"volume": 5.26}, "volume_above_measured_percent": 26.7, "magnetic_order": "antiferromagnetic", "vCPU_hours": 6.1, "longest_run": "Our DFT code, PBE0 relaxation (8 atoms, 64 k-points, spin-polarised, 9 steps): 2.7 min on 16 vCPUs (AMD EPYC)"}, {"method": "r²SCAN0", "program": "our DFT code", "values": {"volume": 23.33}, "minus_measured": {"volume": 3.67}, "volume_above_measured_percent": 18.6, "magnetic_order": "antiferromagnetic", "vCPU_hours": 5.7, "longest_run": "Our DFT code, r²SCAN0 relaxation (8 atoms, 64 k-points, spin-polarised, 8 steps): 1.8 min on 16 vCPUs (AMD EPYC)"}, {"method": "r²SCANh", "program": "our DFT code", "values": {"volume": 22.84}, "minus_measured": {"volume": 3.18}, "volume_above_measured_percent": 16.2, "magnetic_order": "antiferromagnetic", "vCPU_hours": 6.2, "longest_run": "Our DFT code, r²SCANh relaxation (4 atoms, 128 k-points, spin-polarised, 7 steps): 3.4 min on 16 vCPUs (AMD EPYC)"}]}, "without_a_value": [{"methods": ["SCAN in VASP"], "why": "Our set-up doesn't run it."}], "notes_on_the_results": {"notes_on_several_methods": [{"methods": ["BLYP", "revPBE", "RPBE", "PBE+U", "B3LYP", "PBE0"], "note": "Its layers, chains or molecules are all but unbound in this functional, so its volume probably depends on where the relaxation stopped."}, {"methods": ["LAK", "B3LYP", "HSEsol", "PBE0", "r²SCAN0", "r²SCANh"], "note": "Its relaxed structure has space group Cmme."}]}}